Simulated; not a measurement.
{"formula": "Tl6SeI4", "space_group": "P4/mnc", "property": "cell", "units": {"volume": "Å³ per atom", "a": "Å", "c": "Å"}, "notes": ["The measured volume is a single paper's, mostly at room temperature, and other papers' can differ from it by 1 or 2%.", "A calculated cell leaves out zero-point and thermal expansion, unless its method names them.", "The starting structure is a measured one from the Crystallography Open Database, with 22 atoms in the primitive cell.", "A method without structure_from relaxed the crystal itself. Its time sums all of its runs on this crystal, with any search of magnetic orders. A method with structure_from starts from that ground state, whose runs its time leaves out, and so does one with relaxed_again_from, which then relaxes the crystal by its own method. Runs on elements and free atoms, which many crystals share, are mostly left out too. Machines differ, so like runs' times can differ severalfold. K-points are counted before symmetry."], "caution": "Some of these results are doubtful; see the notes after them.", "measured": [{"quantity": "volume", "value": 37.05, "conditions": "at an unlisted temperature", "source": "Johnsen et al., Journal of the American Chemical Society, 2011; COD 4106340"}, {"quantity": "a", "value": 9.178, "conditions": "at an unlisted temperature", "source": "Johnsen et al., Journal of the American Chemical Society, 2011; COD 4106340"}, {"quantity": "c", "value": 9.675, "conditions": "at an unlisted temperature", "source": "Johnsen et al., Journal of the American Chemical Society, 2011; COD 4106340"}], "calculated": {"the local density approximation": [{"method": "LDA", "program": "our DFT code", "values": {"volume": 33.39, "a": 8.825, "c": 9.432}, "minus_measured": {"volume": -3.66, "a": -0.353, "c": -0.243}, "volume_above_measured_percent": -9.9, "vCPU_hours": 0.24, "longest_run": "Our DFT code, LDA single point (22 atoms, 3×3×3 k-mesh, spin-polarised): 47 s on 4 vCPUs (AMD EPYC)"}], "GGAs": [{"method": "AM05", "program": "VASP 6.6.1", "values": {"volume": 38.89, "a": 9.344, "c": 9.798}, "minus_measured": {"volume": 1.84, "a": 0.166, "c": 0.123}, "volume_above_measured_percent": 5.0}, {"method": "BLYP", "program": "our DFT code", "caution": "Some of these results are doubtful; see the notes after them.", "values": {"volume": 50.74, "a": 10.361, "c": 10.398}, "minus_measured": {"volume": 13.69, "a": 1.183, "c": 0.723}, "volume_above_measured_percent": 37.0, "vCPU_hours": 0.46, "longest_run": "Our DFT code, BLYP single point (22 atoms, 3×3×3 k-mesh, spin-polarised): 48 s on 4 vCPUs (AMD EPYC)"}, {"method": "PBE", "program": "VASP 6.6.1", "values": {"volume": 41.51, "a": 9.565, "c": 9.982}, "minus_measured": {"volume": 4.46, "a": 0.387, "c": 0.307}, "volume_above_measured_percent": 12.1}, {"method": "PBE", "program": "our DFT code", "values": {"volume": 41.51, "a": 9.556, "c": 10.002}, "minus_measured": {"volume": 4.46, "a": 0.378, "c": 0.327}, "volume_above_measured_percent": 12.1, "vCPU_hours": 0.24, "longest_run": "Our DFT code, PBE single point (22 atoms, 3×3×3 k-mesh, spin-polarised): 48 s on 4 vCPUs (AMD EPYC)"}, {"method": "PBEsol", "program": "our DFT code", "values": {"volume": 35.78, "a": 9.047, "c": 9.617}, "minus_measured": {"volume": -1.27, "a": -0.131, "c": -0.058}, "volume_above_measured_percent": -3.4, "vCPU_hours": 0.23, "longest_run": "Our DFT code, PBEsol single point (22 atoms, 3×3×3 k-mesh, spin-polarised): 48 s on 4 vCPUs (AMD EPYC)"}, {"method": "PBEsol", "program": "VASP 6.6.1", "values": {"volume": 35.78, "a": 9.047, "c": 9.619}, "minus_measured": {"volume": -1.27, "a": -0.131, "c": -0.056}, "volume_above_measured_percent": -3.4}, {"method": "revPBE", "program": "our DFT code", "caution": "Some of these results are doubtful; see the notes after them.", "values": {"volume": 48.68, "a": 10.179, "c": 10.336}, "minus_measured": {"volume": 11.63, "a": 1.001, "c": 0.661}, "volume_above_measured_percent": 31.4, "vCPU_hours": 0.26, "longest_run": "Our DFT code, revPBE single point (22 atoms, 3×3×3 k-mesh, spin-polarised): 31 s on 4 vCPUs (AMD EPYC)"}, {"method": "RPBE", "program": "our DFT code", "caution": "Some of these results are doubtful; see the notes after them.", "values": {"volume": 50.48, "a": 10.304, "c": 10.461}, "minus_measured": {"volume": 13.43, "a": 1.126, "c": 0.786}, "volume_above_measured_percent": 36.3, "vCPU_hours": 0.41, "longest_run": "Our DFT code, RPBE single point (22 atoms, 3×3×3 k-mesh, spin-polarised): 48 s on 4 vCPUs (AMD EPYC)"}], "GGAs with dispersion forces": [{"method": "BEEF-vdW", "program": "VASP 6.6.1", "values": {"volume": 44.2, "a": 9.772, "c": 10.183}, "minus_measured": {"volume": 7.15, "a": 0.594, "c": 0.508}, "volume_above_measured_percent": 19.3}, {"method": "optB86b-vdW", "program": "VASP 6.6.1", "values": {"volume": 37.03, "a": 9.162, "c": 9.705}, "minus_measured": {"volume": -0.02, "a": -0.016, "c": 0.03}, "volume_above_measured_percent": 0.0}, {"method": "optB88-vdW", "program": "VASP 6.6.1", "values": {"volume": 38.15, "a": 9.266, "c": 9.776}, "minus_measured": {"volume": 1.1, "a": 0.088, "c": 0.101}, "volume_above_measured_percent": 3.0}, {"method": "PBE+D3", "program": "our DFT code", "values": {"volume": 37.08, "a": 9.164, "c": 9.712}, "minus_measured": {"volume": 0.03, "a": -0.014, "c": 0.037}, "volume_above_measured_percent": 0.1, "vCPU_hours": 0.23, "longest_run": "Our DFT code, PBE+D3 single point (22 atoms, 3×3×3 k-mesh, spin-polarised): 48 s on 4 vCPUs (AMD EPYC)"}, {"method": "rev-vdW-DF2", "program": "VASP 6.6.1", "values": {"volume": 37.48, "a": 9.202, "c": 9.737}, "minus_measured": {"volume": 0.43, "a": 0.024, "c": 0.062}, "volume_above_measured_percent": 1.2}, {"method": "revPBE+D3", "program": "our DFT code", "values": {"volume": 37.23, "a": 9.178, "c": 9.722}, "minus_measured": {"volume": 0.18, "a": 0.0, "c": 0.047}, "volume_above_measured_percent": 0.5, "vCPU_hours": 0.24, "longest_run": "Our DFT code, revPBE+D3 single point (22 atoms, 3×3×3 k-mesh, spin-polarised): 49 s on 4 vCPUs (AMD EPYC)"}, {"method": "rVV10", "program": "VASP 6.6.1", "values": {"volume": 38.12, "a": 9.26, "c": 9.781}, "minus_measured": {"volume": 1.07, "a": 0.082, "c": 0.106}, "volume_above_measured_percent": 2.9}, {"method": "vdW-DF-cx", "program": "VASP 6.6.1", "values": {"volume": 35.93, "a": 9.06, "c": 9.631}, "minus_measured": {"volume": -1.12, "a": -0.118, "c": -0.044}, "volume_above_measured_percent": -3.0}, {"method": "vdW-DF2", "program": "VASP 6.6.1", "values": {"volume": 43.94, "a": 9.737, "c": 10.197}, "minus_measured": {"volume": 6.89, "a": 0.559, "c": 0.522}, "volume_above_measured_percent": 18.6}, {"method": "vdW-DF3-opt2", "program": "VASP 6.6.1", "values": {"volume": 36.88, "a": 9.147, "c": 9.697}, "minus_measured": {"volume": -0.17, "a": -0.031, "c": 0.022}, "volume_above_measured_percent": -0.4}], "meta-GGAs": [{"method": "LAK", "program": "VASP 6.6.1", "values": {"volume": 42.39, "a": 9.611, "c": 10.096}, "minus_measured": {"volume": 5.34, "a": 0.433, "c": 0.421}, "volume_above_measured_percent": 14.4}, {"method": "MS2", "program": "VASP 6.6.1", "values": {"volume": 37.47, "a": 9.206, "c": 9.726}, "minus_measured": {"volume": 0.42, "a": 0.028, "c": 0.051}, "volume_above_measured_percent": 1.2}, {"method": "OFR2", "program": "VASP 6.6.1", "values": {"volume": 36.47, "a": 9.11, "c": 9.667}, "minus_measured": {"volume": -0.58, "a": -0.068, "c": -0.008}, "volume_above_measured_percent": -1.6}, {"method": "revTPSS", "program": "VASP 6.6.1", "values": {"volume": 37.75, "a": 9.215, "c": 9.779}, "minus_measured": {"volume": 0.7, "a": 0.037, "c": 0.104}, "volume_above_measured_percent": 1.9}, {"method": "r²SCAN", "program": "our DFT code", "values": {"volume": 39.05, "a": 9.333, "c": 9.864}, "minus_measured": {"volume": 2.0, "a": 0.155, "c": 0.189}, "volume_above_measured_percent": 5.4, "vCPU_hours": 0.3, "longest_run": "Our DFT code, r²SCAN single point (22 atoms, 3×3×3 k-mesh, spin-polarised): 53 s on 4 vCPUs (AMD EPYC)"}, {"method": "r²SCAN", "program": "VASP 6.6.1", "values": {"volume": 39.03, "a": 9.34, "c": 9.844}, "minus_measured": {"volume": 1.98, "a": 0.162, "c": 0.169}, "volume_above_measured_percent": 5.4}, {"method": "r²SCAN", "program": "ABINIT 10.8.3", "values": {"volume": 39.04, "a": 9.34, "c": 9.845}, "minus_measured": {"volume": 1.99, "a": 0.162, "c": 0.17}, "volume_above_measured_percent": 5.4}, {"method": "r²SCAN+D3", "program": "our DFT code", "values": {"volume": 37.39, "a": 9.186, "c": 9.747}, "minus_measured": {"volume": 0.34, "a": 0.008, "c": 0.072}, "volume_above_measured_percent": 0.9, "vCPU_hours": 0.23, "longest_run": "Our DFT code, r²SCAN+D3 single point (22 atoms, 3×3×3 k-mesh, spin-polarised): 36 s on 4 vCPUs (AMD EPYC)"}, {"method": "r²SCAN+D4", "program": "our DFT code", "values": {"volume": 39.31, "a": 9.357, "c": 9.878}, "minus_measured": {"volume": 2.26, "a": 0.179, "c": 0.203}, "volume_above_measured_percent": 6.1, "vCPU_hours": 0.26, "longest_run": "Our DFT code, r²SCAN+D4 single point (22 atoms, 3×3×3 k-mesh, spin-polarised): 36 s on 4 vCPUs (AMD EPYC)"}, {"method": "r²SCAN+rVV10", "program": "our DFT code", "values": {"volume": 36.71, "a": 9.126, "c": 9.696}, "minus_measured": {"volume": -0.34, "a": -0.052, "c": 0.021}, "volume_above_measured_percent": -0.9, "vCPU_hours": 0.31, "longest_run": "Our DFT code, r²SCAN+rVV10 single point with band energies (22 atoms, 3×3×3 k-mesh, bands at 52 k-points): 20 s on 16 vCPUs (AMD EPYC)"}, {"method": "r²SCAN-L", "program": "VASP 6.6.1", "values": {"volume": 39.57, "a": 9.381, "c": 9.892}, "minus_measured": {"volume": 2.52, "a": 0.203, "c": 0.217}, "volume_above_measured_percent": 6.8}, {"method": "SCAN", "program": "VASP 6.6.1", "values": {"volume": 38.27, "a": 9.286, "c": 9.766}, "minus_measured": {"volume": 1.22, "a": 0.108, "c": 0.091}, "volume_above_measured_percent": 3.3}], "hybrid functionals": [{"method": "B3LYP", "program": "our DFT code", "caution": "Some of these results are doubtful; see the notes after them.", "values": {"volume": 47.57, "a": 10.059, "c": 10.342}, "minus_measured": {"volume": 10.52, "a": 0.881, "c": 0.667}, "volume_above_measured_percent": 28.4, "vCPU_hours": 2.9, "longest_run": "Our DFT code, B3LYP relaxation (22 atoms, 8 k-points, 8 steps): 2.5 min on 32 vCPUs (AMD EPYC)"}, {"method": "HSE06", "program": "our DFT code", "values": {"volume": 40.85, "a": 9.47, "c": 10.021}, "minus_measured": {"volume": 3.8, "a": 0.292, "c": 0.346}, "volume_above_measured_percent": 10.3, "vCPU_hours": 1.9, "longest_run": "Our DFT code, HSE06 relaxation (22 atoms, 8 k-points, 5 steps): 96 s on 32 vCPUs (Intel Xeon)"}, {"method": "HSE06", "program": "VASP 6.6.1", "values": {"volume": 40.85, "a": 9.486, "c": 9.988}, "minus_measured": {"volume": 3.8, "a": 0.308, "c": 0.313}, "volume_above_measured_percent": 10.3}, {"method": "HSE06+D3", "program": "our DFT code", "values": {"volume": 35.3, "a": 9, "c": 9.588}, "minus_measured": {"volume": -1.75, "a": -0.178, "c": -0.087}, "volume_above_measured_percent": -4.7, "vCPU_hours": 2.1, "longest_run": "Our DFT code, HSE06+D3 relaxation (22 atoms, 8 k-points, 6 steps): 1.9 min on 32 vCPUs (AMD EPYC)"}, {"method": "HSEsol", "program": "our DFT code", "values": {"volume": 36.59, "a": 9.118, "c": 9.684}, "minus_measured": {"volume": -0.46, "a": -0.06, "c": 0.009}, "volume_above_measured_percent": -1.2, "vCPU_hours": 6.2, "longest_run": "Our DFT code, HSEsol relaxation (22 atoms, 8 k-points, 6 steps): 8.0 min on 32 vCPUs (Intel Xeon)"}, {"method": "PBE0", "program": "our DFT code", "values": {"volume": 40.62, "a": 9.448, "c": 10.011}, "minus_measured": {"volume": 3.57, "a": 0.27, "c": 0.336}, "volume_above_measured_percent": 9.7, "vCPU_hours": 2.0, "longest_run": "Our DFT code, PBE0 relaxation (22 atoms, 8 k-points, 5 steps): 2.2 min on 32 vCPUs (Intel Xeon)"}, {"method": "r²SCAN0", "program": "our DFT code", "values": {"volume": 39.26, "a": 9.328, "c": 9.926}, "minus_measured": {"volume": 2.21, "a": 0.15, "c": 0.251}, "volume_above_measured_percent": 6.0, "vCPU_hours": 1.7, "longest_run": "Our DFT code, r²SCAN0 relaxation (22 atoms, 8 k-points, 4 steps): 1.9 min on 32 vCPUs (AMD EPYC)"}, {"method": "r²SCANh", "program": "our DFT code", "values": {"volume": 39.25, "a": 9.326, "c": 9.928}, "minus_measured": {"volume": 2.2, "a": 0.148, "c": 0.253}, "volume_above_measured_percent": 6.0, "vCPU_hours": 1.0, "longest_run": "Our DFT code, r²SCAN single point (22 atoms, 3×3×3 k-mesh, spin-polarised): 53 s on 4 vCPUs (AMD EPYC)"}]}, "notes_on_the_results": {"notes_on_several_methods": [{"methods": ["BLYP", "revPBE", "RPBE", "B3LYP"], "note": "Its relaxation moved far from the starting structure, so its bonding may differ from the real crystal's."}]}}